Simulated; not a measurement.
{"formula": "LiB3O5", "space_group": "Pna2_1", "property": "cell", "units": {"volume": "Å³ per atom", "a": "Å", "b": "Å", "c": "Å"}, "notes": ["The measured volume is a single paper's, mostly at room temperature, and other papers' can differ from it by 1 or 2%.", "A calculated cell leaves out zero-point and thermal expansion, unless its method names them.", "The starting structure is a measured one from the Crystallography Open Database, with 36 atoms in the primitive cell.", "A method without structure_from relaxed the crystal itself. Its time sums all of its runs on this crystal, with any search of magnetic orders. A method with structure_from starts from that ground state, whose runs its time leaves out, and so does one with relaxed_again_from, which then relaxes the crystal by its own method. Runs on elements and free atoms, which many crystals share, are mostly left out too. Machines differ, so like runs' times can differ severalfold. K-points are counted before symmetry."], "measured": [{"quantity": "volume", "value": 8.9, "conditions": "at 293 K", "source": "Acta Crystallographica B, 1997; COD 2101954"}, {"quantity": "a", "value": 8.444, "conditions": "at 293 K", "source": "Acta Crystallographica B, 1997; COD 2101954"}, {"quantity": "b", "value": 7.378, "conditions": "at 293 K", "source": "Acta Crystallographica B, 1997; COD 2101954"}, {"quantity": "c", "value": 5.142, "conditions": "at 293 K", "source": "Acta Crystallographica B, 1997; COD 2101954"}], "calculated": {"learned potentials": [{"method": "MACE-MPA-0 (a learned potential that was trained on PBE), at its own relaxed structure and not DFT's", "program": "UPET 0.3.1; MACE 0.3.16; ASE 3.30", "calculation": "a look by learned potentials", "values": {"volume": 9.27}, "minus_measured": {"volume": 0.37}, "vCPU_hours": 2.7, "longest_run": "The learned potentials MACE-MPA-0, PET-MAD, PET-OMat and PET-OMATPES, relaxation in each (128 atoms): 7.3 min on 16 vCPUs (AMD EPYC)", "time_is_shared_with": ["PET-MAD", "PET-OMATPES", "PET-OMat"]}, {"method": "PET-MAD (a learned potential that was trained on r²SCAN), at its own relaxed structure and not DFT's", "program": "UPET 0.3.1; MACE 0.3.16; ASE 3.30", "calculation": "a look by learned potentials", "values": {"volume": 8.87}, "minus_measured": {"volume": -0.03}, "vCPU_hours": 2.7, "longest_run": "The learned potentials MACE-MPA-0, PET-MAD, PET-OMat and PET-OMATPES, relaxation in each (128 atoms): 7.3 min on 16 vCPUs (AMD EPYC)", "time_is_shared_with": ["PET-OMATPES", "PET-OMat", "MACE-MPA-0"]}, {"method": "PET-OMat (a learned potential that was trained on PBE), at its own relaxed structure and not DFT's", "program": "UPET 0.3.1; MACE 0.3.16; ASE 3.30", "calculation": "a look by learned potentials", "values": {"volume": 9.21}, "minus_measured": {"volume": 0.31}, "vCPU_hours": 2.7, "longest_run": "The learned potentials MACE-MPA-0, PET-MAD, PET-OMat and PET-OMATPES, relaxation in each (128 atoms): 7.3 min on 16 vCPUs (AMD EPYC)", "time_is_shared_with": ["PET-MAD", "PET-OMATPES", "MACE-MPA-0"]}, {"method": "PET-OMATPES (a learned potential that was trained on r²SCAN), at its own relaxed structure and not DFT's", "program": "UPET 0.3.1; MACE 0.3.16; ASE 3.30", "calculation": "a look by learned potentials", "values": {"volume": 8.82}, "minus_measured": {"volume": -0.08}, "vCPU_hours": 2.7, "longest_run": "The learned potentials MACE-MPA-0, PET-MAD, PET-OMat and PET-OMATPES, relaxation in each (128 atoms): 7.3 min on 16 vCPUs (AMD EPYC)", "time_is_shared_with": ["PET-MAD", "PET-OMat", "MACE-MPA-0"]}], "the local density approximation": [{"method": "LDA", "program": "our DFT code", "values": {"volume": 8.57, "a": 8.192, "b": 7.246, "c": 5.198}, "minus_measured": {"volume": -0.33, "a": -0.252, "b": -0.132, "c": 0.056}, "volume_above_measured_percent": -3.7, "vCPU_hours": 0.3, "longest_run": "Our DFT code, LDA single point (36 atoms, 36 k-points, spin-polarised): 29 s on 4 vCPUs (AMD EPYC)"}], "GGAs": [{"method": "AM05", "program": "VASP 6.6.1", "values": {"volume": 9.08, "a": 8.462, "b": 7.377, "c": 5.233}, "minus_measured": {"volume": 0.18, "a": 0.018, "b": -0.001, "c": 0.091}, "volume_above_measured_percent": 2.0}, {"method": "BLYP", "program": "our DFT code", "values": {"volume": 9.38, "a": 8.569, "b": 7.437, "c": 5.3}, "minus_measured": {"volume": 0.48, "a": 0.125, "b": 0.059, "c": 0.158}, "volume_above_measured_percent": 5.5, "vCPU_hours": 0.43, "longest_run": "Our DFT code, BLYP single point (36 atoms, 45 k-points, spin-polarised): 71 s on 4 vCPUs (Intel Xeon)"}, {"method": "PBE", "program": "VASP 6.6.1", "values": {"volume": 9.2, "a": 8.513, "b": 7.406, "c": 5.255}, "minus_measured": {"volume": 0.3, "a": 0.069, "b": 0.028, "c": 0.113}, "volume_above_measured_percent": 3.4}, {"method": "PBE", "program": "our DFT code", "values": {"volume": 9.2, "a": 8.511, "b": 7.406, "c": 5.256}, "minus_measured": {"volume": 0.3, "a": 0.067, "b": 0.028, "c": 0.114}, "volume_above_measured_percent": 3.4, "vCPU_hours": 0.49, "longest_run": "Our DFT code, PBE relaxation (36 atoms, 45 k-points, 8 steps): 69 s on 16 vCPUs (Intel Xeon)"}, {"method": "PBEsol", "program": "our DFT code", "values": {"volume": 8.94, "a": 8.381, "b": 7.348, "c": 5.224}, "minus_measured": {"volume": 0.04, "a": -0.063, "b": -0.03, "c": 0.082}, "volume_above_measured_percent": 0.4, "vCPU_hours": 0.27, "longest_run": "Our DFT code, PBEsol single point (36 atoms, 45 k-points, spin-polarised): 32 s on 4 vCPUs (AMD EPYC)"}, {"method": "PBEsol", "program": "VASP 6.6.1", "values": {"volume": 8.94, "a": 8.386, "b": 7.353, "c": 5.221}, "minus_measured": {"volume": 0.04, "a": -0.058, "b": -0.025, "c": 0.079}, "volume_above_measured_percent": 0.5}, {"method": "revPBE", "program": "our DFT code", "caution": "Some of these results are doubtful; see the notes after them.", "values": {"volume": 10.02, "a": 9.688, "b": 7.653, "c": 4.865}, "minus_measured": {"volume": 1.12, "a": 1.244, "b": 0.275, "c": -0.277}, "volume_above_measured_percent": 12.6, "vCPU_hours": 0.75, "longest_run": "Our DFT code, revPBE relaxation (36 atoms, 45 k-points, 28 steps): 1.8 min on 16 vCPUs (AMD EPYC)", "notes_on_the_results": {"notes": ["Its relaxation moved far from the starting structure, so its bonding may differ from the real crystal's."]}}, {"method": "RPBE", "program": "our DFT code", "caution": "Some of these results are doubtful; see the notes after them.", "values": {"volume": 10.08, "a": 9.711, "b": 7.658, "c": 4.878}, "minus_measured": {"volume": 1.18, "a": 1.267, "b": 0.28, "c": -0.264}, "volume_above_measured_percent": 13.3, "vCPU_hours": 1.6, "longest_run": "Our DFT code, RPBE relaxation (36 atoms, 45 k-points, 26 steps): 4.8 min on 16 vCPUs (AMD EPYC)", "notes_on_the_results": {"notes": ["Its relaxation moved far from the starting structure, so its bonding may differ from the real crystal's."]}}], "GGAs with dispersion forces": [{"method": "BEEF-vdW", "program": "VASP 6.6.1", "values": {"volume": 9.2, "a": 8.508, "b": 7.403, "c": 5.259}, "minus_measured": {"volume": 0.3, "a": 0.064, "b": 0.025, "c": 0.117}, "volume_above_measured_percent": 3.4}, {"method": "optB86b-vdW", "program": "VASP 6.6.1", "values": {"volume": 8.96, "a": 8.389, "b": 7.376, "c": 5.21}, "minus_measured": {"volume": 0.06, "a": -0.055, "b": -0.002, "c": 0.068}, "volume_above_measured_percent": 0.7}, {"method": "optB88-vdW", "program": "VASP 6.6.1", "values": {"volume": 8.96, "a": 8.385, "b": 7.372, "c": 5.221}, "minus_measured": {"volume": 0.06, "a": -0.059, "b": -0.006, "c": 0.079}, "volume_above_measured_percent": 0.7}, {"method": "PBE+D3", "program": "our DFT code", "values": {"volume": 8.96, "a": 8.388, "b": 7.36, "c": 5.227}, "minus_measured": {"volume": 0.06, "a": -0.056, "b": -0.018, "c": 0.085}, "volume_above_measured_percent": 0.7, "vCPU_hours": 0.32, "longest_run": "Our DFT code, PBE+D3 single point with band energies (36 atoms, 45 k-points, bands at 22 k-points): 40 s on 4 vCPUs (Intel Xeon)"}, {"method": "rev-vdW-DF2", "program": "VASP 6.6.1", "values": {"volume": 8.97, "a": 8.387, "b": 7.373, "c": 5.22}, "minus_measured": {"volume": 0.07, "a": -0.057, "b": -0.005, "c": 0.078}, "volume_above_measured_percent": 0.8}, {"method": "revPBE+D3", "program": "our DFT code", "values": {"volume": 8.98, "a": 8.399, "b": 7.383, "c": 5.213}, "minus_measured": {"volume": 0.08, "a": -0.045, "b": 0.005, "c": 0.071}, "volume_above_measured_percent": 0.9, "vCPU_hours": 0.39, "longest_run": "Our DFT code, revPBE+D3 single point (36 atoms, 45 k-points, spin-polarised): 60 s on 4 vCPUs (Intel Xeon)"}, {"method": "rVV10", "program": "VASP 6.6.1", "values": {"volume": 9.02, "a": 8.395, "b": 7.381, "c": 5.241}, "minus_measured": {"volume": 0.12, "a": -0.049, "b": 0.003, "c": 0.099}, "volume_above_measured_percent": 1.4}, {"method": "vdW-DF-cx", "program": "VASP 6.6.1", "values": {"volume": 8.99, "a": 8.415, "b": 7.393, "c": 5.202}, "minus_measured": {"volume": 0.09, "a": -0.029, "b": 0.015, "c": 0.06}, "volume_above_measured_percent": 1.0}, {"method": "vdW-DF2", "program": "VASP 6.6.1", "values": {"volume": 9.25, "a": 8.484, "b": 7.427, "c": 5.287}, "minus_measured": {"volume": 0.35, "a": 0.04, "b": 0.049, "c": 0.145}, "volume_above_measured_percent": 4.0}, {"method": "vdW-DF3-opt2", "program": "VASP 6.6.1", "values": {"volume": 8.91, "a": 8.355, "b": 7.357, "c": 5.216}, "minus_measured": {"volume": 0.01, "a": -0.089, "b": -0.021, "c": 0.074}, "volume_above_measured_percent": 0.1}], "meta-GGAs": [{"method": "LAK", "program": "VASP 6.6.1", "values": {"volume": 8.92, "a": 8.38, "b": 7.357, "c": 5.205}, "minus_measured": {"volume": 0.02, "a": -0.064, "b": -0.021, "c": 0.063}, "volume_above_measured_percent": 0.2}, {"method": "MS2", "program": "VASP 6.6.1", "values": {"volume": 8.84, "a": 8.369, "b": 7.325, "c": 5.188}, "minus_measured": {"volume": -0.06, "a": -0.075, "b": -0.053, "c": 0.046}, "volume_above_measured_percent": -0.7}, {"method": "r²SCAN", "program": "our DFT code", "values": {"volume": 8.88, "a": 8.384, "b": 7.346, "c": 5.188}, "minus_measured": {"volume": -0.02, "a": -0.06, "b": -0.032, "c": 0.046}, "volume_above_measured_percent": -0.2, "vCPU_hours": 0.34, "longest_run": "Our DFT code, r²SCAN single point (36 atoms, 45 k-points, spin-polarised): 54 s on 4 vCPUs (Intel Xeon 6975P-C)"}, {"method": "r²SCAN", "program": "VASP 6.6.1", "values": {"volume": 8.86, "a": 8.381, "b": 7.341, "c": 5.184}, "minus_measured": {"volume": -0.04, "a": -0.063, "b": -0.037, "c": 0.042}, "volume_above_measured_percent": -0.4}, {"method": "r²SCAN", "program": "ABINIT 10.8.3", "values": {"volume": 8.89, "a": 8.39, "b": 7.353, "c": 5.188}, "minus_measured": {"volume": -0.01, "a": -0.054, "b": -0.025, "c": 0.046}, "volume_above_measured_percent": -0.1}, {"method": "r²SCAN+D3", "program": "our DFT code", "values": {"volume": 8.77, "a": 8.333, "b": 7.325, "c": 5.174}, "minus_measured": {"volume": -0.13, "a": -0.111, "b": -0.053, "c": 0.032}, "volume_above_measured_percent": -1.4, "vCPU_hours": 0.53, "longest_run": "Our DFT code, r²SCAN+D3 single point (36 atoms, 45 k-points, spin-polarised): 43 s on 16 vCPUs (Intel Xeon)"}, {"method": "r²SCAN+D4", "program": "our DFT code", "values": {"volume": 8.79, "a": 8.338, "b": 7.326, "c": 5.179}, "minus_measured": {"volume": -0.11, "a": -0.106, "b": -0.052, "c": 0.037}, "volume_above_measured_percent": -1.2, "vCPU_hours": 0.43, "longest_run": "Our DFT code, r²SCAN+D4 relaxation (36 atoms, 45 k-points, 6 steps): 40 s on 16 vCPUs (AMD EPYC)"}, {"method": "r²SCAN+rVV10", "program": "our DFT code", "values": {"volume": 8.76, "a": 8.327, "b": 7.329, "c": 5.168}, "minus_measured": {"volume": -0.14, "a": -0.117, "b": -0.049, "c": 0.026}, "volume_above_measured_percent": -1.5, "vCPU_hours": 0.83, "longest_run": "Our DFT code, r²SCAN+rVV10 relaxation (36 atoms, 45 k-points, 7 steps): 64 s on 16 vCPUs (Intel Xeon)"}, {"method": "SCAN", "program": "VASP 6.6.1", "values": {"volume": 8.81, "a": 8.358, "b": 7.333, "c": 5.173}, "minus_measured": {"volume": -0.09, "a": -0.086, "b": -0.045, "c": 0.031}, "volume_above_measured_percent": -1.0}], "hybrid functionals": [{"method": "B3LYP", "program": "our DFT code", "values": {"volume": 9.08, "a": 8.452, "b": 7.362, "c": 5.253}, "minus_measured": {"volume": 0.18, "a": 0.008, "b": -0.016, "c": 0.111}, "volume_above_measured_percent": 2.0, "vCPU_hours": 1.6, "longest_run": "Our DFT code, B3LYP relaxation (36 atoms, 12 k-points, 7 steps): 3.2 min on 16 vCPUs (AMD EPYC)"}, {"method": "HSE06", "program": "our DFT code", "values": {"volume": 8.93, "a": 8.413, "b": 7.338, "c": 5.207}, "minus_measured": {"volume": 0.03, "a": -0.031, "b": -0.04, "c": 0.065}, "volume_above_measured_percent": 0.3, "vCPU_hours": 1.5, "longest_run": "Our DFT code, HSE06 relaxation (36 atoms, 12 k-points, 6 steps): 2.6 min on 16 vCPUs (AMD EPYC)"}, {"method": "HSE06", "program": "VASP 6.6.1", "values": {"volume": 8.93, "a": 8.428, "b": 7.339, "c": 5.196}, "minus_measured": {"volume": 0.03, "a": -0.016, "b": -0.039, "c": 0.054}, "volume_above_measured_percent": 0.3}, {"method": "HSE06+D3", "program": "our DFT code", "values": {"volume": 8.72, "a": 8.31, "b": 7.295, "c": 5.18}, "minus_measured": {"volume": -0.18, "a": -0.134, "b": -0.083, "c": 0.038}, "volume_above_measured_percent": -2.0, "vCPU_hours": 2.3, "longest_run": "Our DFT code, HSE06+D3 relaxation (36 atoms, 12 k-points, 7 steps): 3.6 min on 16 vCPUs (AMD EPYC)"}, {"method": "HSEsol", "program": "our DFT code", "values": {"volume": 8.74, "a": 8.323, "b": 7.3, "c": 5.176}, "minus_measured": {"volume": -0.16, "a": -0.121, "b": -0.078, "c": 0.034}, "volume_above_measured_percent": -1.8, "vCPU_hours": 1.1, "longest_run": "Our DFT code, HSEsol relaxation (36 atoms, 12 k-points, 5 steps): 2.0 min on 16 vCPUs (AMD EPYC)"}, {"method": "PBE0", "program": "our DFT code", "values": {"volume": 8.92, "a": 8.412, "b": 7.337, "c": 5.204}, "minus_measured": {"volume": 0.02, "a": -0.032, "b": -0.041, "c": 0.062}, "volume_above_measured_percent": 0.3, "vCPU_hours": 2.0, "longest_run": "Our DFT code, PBE0 relaxation (36 atoms, 12 k-points, 7 steps): 4.8 min on 16 vCPUs (AMD EPYC)"}, {"method": "r²SCAN0", "program": "our DFT code", "values": {"volume": 8.73, "a": 8.334, "b": 7.305, "c": 5.16}, "minus_measured": {"volume": -0.17, "a": -0.11, "b": -0.073, "c": 0.018}, "volume_above_measured_percent": -1.9, "vCPU_hours": 1.8, "longest_run": "Our DFT code, r²SCAN0 relaxation (36 atoms, 12 k-points, 5 steps): 3.2 min on 16 vCPUs (Intel Xeon)"}, {"method": "r²SCANh", "program": "our DFT code", "values": {"volume": 8.81, "a": 8.364, "b": 7.33, "c": 5.176}, "minus_measured": {"volume": -0.09, "a": -0.08, "b": -0.048, "c": 0.034}, "volume_above_measured_percent": -0.9, "vCPU_hours": 1.3, "longest_run": "Our DFT code, r²SCANh relaxation (36 atoms, 12 k-points, 4 steps): 1.8 min on 16 vCPUs (AMD EPYC)"}]}, "without_a_value": [{"methods": ["revTPSS in VASP"], "why": "Our set-up doesn't run it."}, {"methods": ["r²SCAN-L in VASP"], "why": "Our set-up doesn't run it."}, {"methods": ["OFR2 in VASP"], "why": "Our set-up doesn't run it."}]}